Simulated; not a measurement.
{"formula": "LuPO4", "space_group": "I4_1/amd", "property": "cell", "units": {"volume": "Å³ per atom", "a": "Å", "c": "Å"}, "notes": ["The measured volume is a single paper's, mostly at room temperature, and other papers' can differ from it by 1 or 2%.", "A calculated cell leaves out zero-point and thermal expansion, unless its method names them.", "The starting structure is a measured one from the Crystallography Open Database, with 12 atoms in the primitive cell.", "A method without structure_from relaxed the crystal itself. Its time sums all of its runs on this crystal, with any search of magnetic orders. A method with structure_from starts from that ground state, whose runs its time leaves out, and so does one with relaxed_again_from, which then relaxes the crystal by its own method. Runs on elements and free atoms, which many crystals share, are mostly left out too. Machines differ, so like runs' times can differ severalfold. K-points are counted before symmetry."], "measured": [{"quantity": "volume", "value": 11.44, "conditions": "at 298 K", "source": "Patwe et al., American Mineralogist, 2009; COD 9013507"}, {"quantity": "a", "value": 6.79, "conditions": "at 298 K", "source": "Patwe et al., American Mineralogist, 2009; COD 9013507"}, {"quantity": "c", "value": 5.956, "conditions": "at 298 K", "source": "Patwe et al., American Mineralogist, 2009; COD 9013507"}], "calculated": {"the local density approximation": [{"method": "LDA", "program": "our DFT code", "values": {"volume": 11.05, "a": 6.709, "c": 5.893}, "minus_measured": {"volume": -0.39, "a": -0.081, "c": -0.063}, "volume_above_measured_percent": -3.4, "vCPU_hours": 0.031, "longest_run": "Our DFT code, LDA relaxation (12 atoms, 4×4×4 k-mesh, 7 steps): 8 s on 4 vCPUs (Intel Xeon)"}], "GGAs": [{"method": "AM05", "program": "VASP 6.6.1", "values": {"volume": 11.55, "a": 6.828, "c": 5.946}, "minus_measured": {"volume": 0.11, "a": 0.038, "c": -0.01}, "volume_above_measured_percent": 0.9}, {"method": "BLYP", "program": "our DFT code", "values": {"volume": 12.11, "a": 6.931, "c": 6.05}, "minus_measured": {"volume": 0.67, "a": 0.141, "c": 0.094}, "volume_above_measured_percent": 5.8, "vCPU_hours": 0.041, "longest_run": "Our DFT code, BLYP single point (12 atoms, 256 k-points): 9 s on 4 vCPUs (Intel Xeon)"}, {"method": "PBE", "program": "our DFT code", "values": {"volume": 11.84, "a": 6.882, "c": 5.997}, "minus_measured": {"volume": 0.4, "a": 0.092, "c": 0.041}, "volume_above_measured_percent": 3.4, "vCPU_hours": 0.033, "longest_run": "Our DFT code, PBE relaxation (12 atoms, 4×4×4 k-mesh, 7 steps): 7 s on 4 vCPUs (AMD EPYC)"}, {"method": "PBEsol", "program": "our DFT code", "values": {"volume": 11.42, "a": 6.793, "c": 5.939}, "minus_measured": {"volume": -0.02, "a": 0.003, "c": -0.017}, "volume_above_measured_percent": -0.2, "vCPU_hours": 0.032, "longest_run": "Our DFT code, PBEsol single point with band energies (12 atoms, 4×4×4 k-mesh, bands at 50 k-points): 8 s on 4 vCPUs (Intel Xeon)"}, {"method": "revPBE", "program": "our DFT code", "values": {"volume": 12.12, "a": 6.951, "c": 6.02}, "minus_measured": {"volume": 0.68, "a": 0.161, "c": 0.064}, "volume_above_measured_percent": 5.9, "vCPU_hours": 0.037, "longest_run": "Our DFT code, revPBE relaxation (12 atoms, 4×4×4 k-mesh, 7 steps): 6 s on 4 vCPUs (AMD EPYC)"}, {"method": "RPBE", "program": "our DFT code", "values": {"volume": 12.22, "a": 6.976, "c": 6.029}, "minus_measured": {"volume": 0.78, "a": 0.186, "c": 0.073}, "volume_above_measured_percent": 6.8, "vCPU_hours": 0.033, "longest_run": "Our DFT code, RPBE relaxation (12 atoms, 4×4×4 k-mesh, 7 steps): 6 s on 4 vCPUs (AMD EPYC)"}, {"method": "PBEsol, at 300 K with vibrations, on the crystal relaxed again in that", "program": "Our DFT code; the learned potential PET-MAD; the learned potential PET-OMat", "relaxed_again_from": "r²SCAN", "calculation": "quasi-harmonic phonons", "notes": ["Learned potentials only chose its wavevectors and screened its stability."], "values": {"volume": 11.52}, "details": {"volume": "and 11.42 without them"}, "minus_measured": {"volume": 0.08}, "vCPU_hours": 3.7, "longest_run": "Our DFT code, PBEsol single point (48 atoms, 16 k-points): 42 s on 4 vCPUs (Intel Xeon)"}], "GGAs with dispersion forces": [{"method": "BEEF-vdW", "program": "VASP 6.6.1", "values": {"volume": 11.93, "a": 6.899, "c": 6.017}, "minus_measured": {"volume": 0.49, "a": 0.109, "c": 0.061}, "volume_above_measured_percent": 4.3}, {"method": "optB86b-vdW", "program": "VASP 6.6.1", "values": {"volume": 11.58, "a": 6.815, "c": 5.982}, "minus_measured": {"volume": 0.14, "a": 0.025, "c": 0.026}, "volume_above_measured_percent": 1.2}, {"method": "optB88-vdW", "program": "VASP 6.6.1", "values": {"volume": 11.65, "a": 6.826, "c": 6.003}, "minus_measured": {"volume": 0.21, "a": 0.036, "c": 0.047}, "volume_above_measured_percent": 1.9}, {"method": "PBE+D3", "program": "our DFT code", "values": {"volume": 11.59, "a": 6.82, "c": 5.982}, "minus_measured": {"volume": 0.15, "a": 0.03, "c": 0.026}, "volume_above_measured_percent": 1.3, "vCPU_hours": 0.028, "longest_run": "Our DFT code, PBE+D3 relaxation (12 atoms, 4×4×4 k-mesh, 6 steps): 6 s on 4 vCPUs (AMD EPYC)"}, {"method": "rev-vdW-DF2", "program": "VASP 6.6.1", "values": {"volume": 11.58, "a": 6.815, "c": 5.986}, "minus_measured": {"volume": 0.14, "a": 0.025, "c": 0.03}, "volume_above_measured_percent": 1.2}, {"method": "revPBE+D3", "program": "our DFT code", "values": {"volume": 11.61, "a": 6.817, "c": 5.996}, "minus_measured": {"volume": 0.17, "a": 0.027, "c": 0.04}, "volume_above_measured_percent": 1.5, "vCPU_hours": 0.033, "longest_run": "Our DFT code, revPBE+D3 single point with band energies (12 atoms, 4×4×4 k-mesh, bands at 50 k-points): 8 s on 4 vCPUs (Intel Xeon)"}, {"method": "rVV10", "program": "VASP 6.6.1", "values": {"volume": 11.84, "a": 6.858, "c": 6.042}, "minus_measured": {"volume": 0.4, "a": 0.068, "c": 0.086}, "volume_above_measured_percent": 3.5}, {"method": "vdW-DF-cx", "program": "VASP 6.6.1", "values": {"volume": 11.49, "a": 6.8, "c": 5.964}, "minus_measured": {"volume": 0.05, "a": 0.01, "c": 0.008}, "volume_above_measured_percent": 0.4}, {"method": "vdW-DF2", "program": "VASP 6.6.1", "values": {"volume": 12.21, "a": 6.927, "c": 6.107}, "minus_measured": {"volume": 0.77, "a": 0.137, "c": 0.151}, "volume_above_measured_percent": 6.7}, {"method": "vdW-DF3-opt2", "program": "VASP 6.6.1", "values": {"volume": 11.55, "a": 6.808, "c": 5.981}, "minus_measured": {"volume": 0.11, "a": 0.018, "c": 0.025}, "volume_above_measured_percent": 0.9}], "meta-GGAs": [{"method": "LAK", "program": "VASP 6.6.1", "values": {"volume": 11.64, "a": 6.83, "c": 5.989}, "minus_measured": {"volume": 0.2, "a": 0.04, "c": 0.033}, "volume_above_measured_percent": 1.7}, {"method": "MS2", "program": "VASP 6.6.1", "values": {"volume": 11.48, "a": 6.81, "c": 5.94}, "minus_measured": {"volume": 0.04, "a": 0.02, "c": -0.016}, "volume_above_measured_percent": 0.3}, {"method": "r²SCAN", "program": "our DFT code", "values": {"volume": 11.46, "a": 6.796, "c": 5.955}, "minus_measured": {"volume": 0.02, "a": 0.006, "c": -0.001}, "volume_above_measured_percent": 0.2, "vCPU_hours": 0.046, "longest_run": "Our DFT code, r²SCAN single point (12 atoms, 4×4×4 k-mesh, spin-polarised): 9 s on 4 vCPUs (AMD EPYC)"}, {"method": "r²SCAN", "program": "VASP 6.6.1", "values": {"volume": 11.52, "a": 6.809, "c": 5.961}, "minus_measured": {"volume": 0.08, "a": 0.019, "c": 0.005}, "volume_above_measured_percent": 0.6}, {"method": "r²SCAN+D3", "program": "our DFT code", "values": {"volume": 11.37, "a": 6.774, "c": 5.945}, "minus_measured": {"volume": -0.07, "a": -0.016, "c": -0.011}, "volume_above_measured_percent": -0.7, "vCPU_hours": 0.034, "longest_run": "Our DFT code, r²SCAN+D3 relaxation (12 atoms, 4×4×4 k-mesh, 5 steps): 7 s on 4 vCPUs (AMD EPYC)"}, {"method": "r²SCAN+D4", "program": "our DFT code", "values": {"volume": 11.38, "a": 6.776, "c": 5.946}, "minus_measured": {"volume": -0.06, "a": -0.014, "c": -0.01}, "volume_above_measured_percent": -0.6, "vCPU_hours": 0.033, "longest_run": "Our DFT code, r²SCAN+D4 relaxation (12 atoms, 4×4×4 k-mesh, 6 steps): 8 s on 4 vCPUs (AMD EPYC)"}, {"method": "r²SCAN+rVV10", "program": "our DFT code", "values": {"volume": 11.35, "a": 6.769, "c": 5.947}, "minus_measured": {"volume": -0.09, "a": -0.021, "c": -0.009}, "volume_above_measured_percent": -0.8, "vCPU_hours": 0.048, "longest_run": "Our DFT code, r²SCAN+rVV10 single point with band energies (12 atoms, 4×4×4 k-mesh, bands at 3 k-points): 14 s on 4 vCPUs (AMD EPYC 7R43)"}, {"method": "SCAN", "program": "VASP 6.6.1", "values": {"volume": 11.39, "a": 6.783, "c": 5.941}, "minus_measured": {"volume": -0.05, "a": -0.007, "c": -0.015}, "volume_above_measured_percent": -0.5}, {"method": "r²SCAN, at 300 K with vibrations", "program": "Our DFT code; the learned potential PET-MAD; the learned potential PET-OMat", "structure_from": "r²SCAN", "calculation": "quasi-harmonic phonons", "notes": ["Learned potentials only chose its wavevectors and screened its stability."], "values": {"volume": 11.56}, "details": {"volume": "and 11.46 without them"}, "minus_measured": {"volume": 0.12}, "vCPU_hours": 7.7, "longest_run": "Our DFT code, r²SCAN single point (48 atoms, 16 k-points): 43 s on 16 vCPUs (Intel Xeon)"}], "hybrid functionals": [{"method": "B3LYP", "program": "our DFT code", "values": {"volume": 11.79, "a": 6.867, "c": 6}, "minus_measured": {"volume": 0.35, "a": 0.077, "c": 0.044}, "volume_above_measured_percent": 3.0, "vCPU_hours": 0.16, "longest_run": "Our DFT code, B3LYP relaxation (12 atoms, 3×3×3 k-mesh, 6 steps): 14 s on 16 vCPUs (AMD EPYC)"}, {"method": "HSE06", "program": "our DFT code", "values": {"volume": 11.56, "a": 6.827, "c": 5.952}, "minus_measured": {"volume": 0.12, "a": 0.037, "c": -0.004}, "volume_above_measured_percent": 1.0, "vCPU_hours": 0.17, "longest_run": "Our DFT code, HSE06 relaxation (12 atoms, 3×3×3 k-mesh, 5 steps): 14 s on 16 vCPUs (AMD EPYC)"}, {"method": "HSE06+D3", "program": "our DFT code", "values": {"volume": 11.32, "a": 6.768, "c": 5.931}, "minus_measured": {"volume": -0.12, "a": -0.022, "c": -0.025}, "volume_above_measured_percent": -1.1, "vCPU_hours": 0.16, "longest_run": "Our DFT code, HSE06 single point with band energies (12 atoms, 45 k-points, bands at 2 k-points): 12 s on 16 vCPUs (AMD EPYC)"}, {"method": "HSEsol", "program": "our DFT code", "values": {"volume": 11.27, "a": 6.761, "c": 5.916}, "minus_measured": {"volume": -0.17, "a": -0.029, "c": -0.04}, "volume_above_measured_percent": -1.5, "vCPU_hours": 0.22, "longest_run": "Our DFT code, HSEsol relaxation (12 atoms, 3×3×3 k-mesh, 4 steps): 25 s on 16 vCPUs (AMD EPYC)"}, {"method": "PBE0", "program": "our DFT code", "values": {"volume": 11.55, "a": 6.825, "c": 5.953}, "minus_measured": {"volume": 0.11, "a": 0.035, "c": -0.003}, "volume_above_measured_percent": 1.0, "vCPU_hours": 0.2, "longest_run": "Our DFT code, PBE0 single point with band energies (12 atoms, 32 k-points, bands at 1 k-point): 20 s on 16 vCPUs (Intel Xeon)"}, {"method": "r²SCAN0", "program": "our DFT code", "values": {"volume": 11.35, "a": 6.775, "c": 5.932}, "minus_measured": {"volume": -0.09, "a": -0.015, "c": -0.024}, "volume_above_measured_percent": -0.8, "vCPU_hours": 0.25, "longest_run": "Our DFT code, r²SCAN0 relaxation (12 atoms, 3×3×3 k-mesh, 6 steps): 28 s on 16 vCPUs (AMD EPYC)"}, {"method": "r²SCANh", "program": "our DFT code", "values": {"volume": 11.42, "a": 6.789, "c": 5.945}, "minus_measured": {"volume": -0.02, "a": -0.001, "c": -0.011}, "volume_above_measured_percent": -0.2, "vCPU_hours": 0.13, "longest_run": "Our DFT code, r²SCANh relaxation (12 atoms, 3×3×3 k-mesh, 5 steps): 10 s on 16 vCPUs (AMD EPYC)"}], "quantum Monte Carlo and coupled clusters": [{"method": "AFQMC", "program": "Our DFT code; VASP 6.6.1", "structure_from": "r²SCAN", "calculation": "AFQMC on the volume", "qualified_as": {"volume": "in a supercell of 12 atoms, carried to the infinite crystal by the RPA"}, "uncertainty_of_the_calculation": {"volume": 0.42}, "notes": ["Our DFT code calculated the energy by auxiliary-field quantum Monte Carlo (AFQMC) at 10.37, 11.46 and 12.66 Å³ per atom, in a supercell of 12 atoms at one k-point, with a basis made from PBEsol's orbitals. VASP carried it to the infinite crystal by the random-phase approximation (RPA) on Hartree–Fock orbitals. The cell's shape changes as it does under a slight pressure in r²SCAN. At each volume, r²SCAN relaxed the atoms."], "values": {"volume": 11.6}, "minus_measured": {"volume": 0.16}}]}, "without_a_value": [{"methods": ["revTPSS in VASP"], "why": "Our set-up doesn't run it."}, {"methods": ["OFR2 in VASP"], "why": "Our set-up doesn't run it."}]}